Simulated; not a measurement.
{"formula": "Ni3V2O8", "space_group": "Cmce", "property": "cell", "units": {"volume": "Å³ per atom", "a": "Å", "b": "Å", "c": "Å"}, "notes": ["The measured volume is a single paper's, mostly at room temperature, and other papers' can differ from it by 1 or 2%.", "A calculated cell leaves out zero-point and thermal expansion, unless its method names them.", "The starting structure is a measured one from the Crystallography Open Database, with 26 atoms in the primitive cell.", "The ground states with a U are in r²SCAN+U (U = 2.4 eV on Ni and 1 eV on V) and PBE+U (U = 6.2 eV on Ni and 2.4 eV on V).", "Each ground state has the lowest of a few collinear magnetic orders, which needn't be the real crystal's.", "A method without structure_from relaxed the crystal itself. Its time sums all of its runs on this crystal, with any search of magnetic orders. A method with structure_from starts from that ground state, whose runs its time leaves out, and so does one with relaxed_again_from, which then relaxes the crystal by its own method. Runs on elements and free atoms, which many crystals share, are mostly left out too. Machines differ, so like runs' times can differ severalfold. K-points are counted before symmetry."], "measured": [{"quantity": "volume", "value": 10.7, "conditions": "at an unlisted temperature", "source": "Isasi, Journal of Alloys and Compounds 322, 89, 2001; COD 1526438"}, {"quantity": "a", "value": 5.933, "conditions": "at an unlisted temperature", "source": "Isasi, Journal of Alloys and Compounds 322, 89, 2001; COD 1526438"}, {"quantity": "b", "value": 11.385, "conditions": "at an unlisted temperature", "source": "Isasi, Journal of Alloys and Compounds 322, 89, 2001; COD 1526438"}, {"quantity": "c", "value": 8.239, "conditions": "at an unlisted temperature", "source": "Isasi, Journal of Alloys and Compounds 322, 89, 2001; COD 1526438"}], "calculated": {"the local density approximation": [{"method": "LDA", "program": "our DFT code", "values": {"volume": 9.86, "a": 5.724, "b": 11.188, "c": 8.006}, "minus_measured": {"volume": -0.84, "a": -0.209, "b": -0.197, "c": -0.233}, "volume_above_measured_percent": -7.9, "magnetic_order": "antiferromagnetic", "vCPU_hours": 2.3, "longest_run": "Our DFT code, LDA single point with band energies (26 atoms, 168 k-points, bands at 275 k-points, spin-polarised): 2.2 min on 16 vCPUs (Intel Xeon)"}], "GGAs": [{"method": "AM05", "program": "VASP 6.6.1", "values": {"volume": 10.32, "a": 5.816, "b": 11.334, "c": 8.142}, "minus_measured": {"volume": -0.38, "a": -0.117, "b": -0.051, "c": -0.097}, "volume_above_measured_percent": -3.5, "magnetic_order": "ferrimagnetic, undecided"}, {"method": "BLYP", "program": "our DFT code", "values": {"volume": 11.21, "a": 6.015, "b": 11.609, "c": 8.35}, "minus_measured": {"volume": 0.51, "a": 0.082, "b": 0.224, "c": 0.111}, "volume_above_measured_percent": 4.8, "magnetic_order": "ferrimagnetic, undecided", "vCPU_hours": 2.0, "longest_run": "Our DFT code, BLYP single point (52 atoms, 24 k-points, spin-polarised, light settings): 43 s on 16 vCPUs (Intel Xeon)"}, {"method": "PBE", "program": "our DFT code", "values": {"volume": 10.79, "a": 5.922, "b": 11.477, "c": 8.259}, "minus_measured": {"volume": 0.09, "a": -0.011, "b": 0.092, "c": 0.02}, "volume_above_measured_percent": 0.9, "magnetic_order": "ferrimagnetic, undecided", "vCPU_hours": 1.8, "longest_run": "Our DFT code, PBE single point with band energies (26 atoms, 160 k-points, bands at 10 k-points, spin-polarised): 46 s on 16 vCPUs (AMD EPYC)"}, {"method": "PBEsol", "program": "our DFT code", "values": {"volume": 10.27, "a": 5.81, "b": 11.316, "c": 8.123}, "minus_measured": {"volume": -0.43, "a": -0.123, "b": -0.069, "c": -0.116}, "volume_above_measured_percent": -4.0, "magnetic_order": "antiferromagnetic, undecided", "vCPU_hours": 3.0, "longest_run": "Our DFT code, PBEsol single point with band energies (26 atoms, 144 k-points, bands at 276 k-points, spin-polarised): 2.5 min on 16 vCPUs (Intel Xeon)"}, {"method": "revPBE", "program": "our DFT code", "values": {"volume": 11.1, "a": 5.985, "b": 11.572, "c": 8.331}, "minus_measured": {"volume": 0.4, "a": 0.052, "b": 0.187, "c": 0.092}, "volume_above_measured_percent": 3.7, "magnetic_order": "ferrimagnetic, undecided", "vCPU_hours": 1.9, "longest_run": "Our DFT code, revPBE single point (26 atoms, 192 k-points, spin-polarised): 49 s on 16 vCPUs (Intel Xeon)"}, {"method": "RPBE", "program": "our DFT code", "values": {"volume": 11.21, "a": 6.009, "b": 11.608, "c": 8.358}, "minus_measured": {"volume": 0.51, "a": 0.076, "b": 0.223, "c": 0.119}, "volume_above_measured_percent": 4.8, "magnetic_order": "ferrimagnetic, undecided", "vCPU_hours": 2.2, "longest_run": "Our DFT code, RPBE single point (26 atoms, 144 k-points, spin-polarised): 68 s on 16 vCPUs (AMD EPYC)"}, {"method": "PBEsol, at 300 K with vibrations, on the crystal relaxed again in that", "program": "Our DFT code; the learned potential PET-OMat", "relaxed_again_from": "r²SCAN+U", "calculation": "quasi-harmonic phonons", "magnetic_order_of_its_ground_state": "ferrimagnetic, undecided", "notes": ["Learned potentials only chose its wavevectors and screened its stability."], "values": {"volume": 10.38}, "details": {"volume": "and 10.27 without them"}, "minus_measured": {"volume": -0.32}, "vCPU_hours": 34, "longest_run": "Our DFT code, PBEsol single point (52 atoms, 96 k-points, spin-polarised): 5.4 min on 16 vCPUs (Intel Xeon)"}], "GGAs with dispersion forces": [{"method": "BEEF-vdW", "program": "VASP 6.6.1", "values": {"volume": 11.05, "a": 5.984, "b": 11.549, "c": 8.319}, "minus_measured": {"volume": 0.35, "a": 0.051, "b": 0.164, "c": 0.08}, "volume_above_measured_percent": 3.3, "magnetic_order": "ferrimagnetic, undecided"}, {"method": "optB86b-vdW", "program": "VASP 6.6.1", "values": {"volume": 10.5, "a": 5.863, "b": 11.388, "c": 8.177}, "minus_measured": {"volume": -0.2, "a": -0.07, "b": 0.003, "c": -0.062}, "volume_above_measured_percent": -1.9, "magnetic_order": "antiferromagnetic, undecided"}, {"method": "optB88-vdW", "program": "VASP 6.6.1", "values": {"volume": 10.66, "a": 5.899, "b": 11.435, "c": 8.216}, "minus_measured": {"volume": -0.04, "a": -0.034, "b": 0.05, "c": -0.023}, "volume_above_measured_percent": -0.4, "magnetic_order": "antiferromagnetic, undecided"}, {"method": "PBE+D3", "program": "our DFT code", "caution": "Some of these results are doubtful; see the notes after them.", "values": {"volume": 10.57, "a": 5.879, "b": 11.407, "c": 8.192}, "minus_measured": {"volume": -0.13, "a": -0.054, "b": 0.022, "c": -0.047}, "volume_above_measured_percent": -1.3, "magnetic_order": "antiferromagnetic, undecided", "vCPU_hours": 1.6, "longest_run": "Our DFT code, PBE+D3 single point with band energies (26 atoms, 144 k-points, bands at 276 k-points, spin-polarised): 42 s on 16 vCPUs (AMD EPYC)", "notes_on_the_results": {"notes": ["D3's coefficients change steeply with this crystal's size, which may have given it a false cell, energy, modulus or magnetic order."]}}, {"method": "rev-vdW-DF2", "program": "VASP 6.6.1", "values": {"volume": 10.54, "a": 5.872, "b": 11.398, "c": 8.186}, "minus_measured": {"volume": -0.16, "a": -0.061, "b": 0.013, "c": -0.053}, "volume_above_measured_percent": -1.6, "magnetic_order": "antiferromagnetic, undecided"}, {"method": "revPBE+D3", "program": "our DFT code", "caution": "Some of these results are doubtful; see the notes after them.", "values": {"volume": 10.61, "a": 5.891, "b": 11.424, "c": 8.197}, "minus_measured": {"volume": -0.09, "a": -0.042, "b": 0.039, "c": -0.042}, "volume_above_measured_percent": -0.9, "magnetic_order": "antiferromagnetic, undecided", "vCPU_hours": 2.3, "longest_run": "Our DFT code, revPBE+D3 single point with band energies (26 atoms, 144 k-points, bands at 179 k-points, spin-polarised): 2.1 min on 16 vCPUs (AMD EPYC)", "notes_on_the_results": {"notes": ["D3's coefficients change steeply with this crystal's size, which may have given it a false cell, energy, modulus or magnetic order."]}}, {"method": "rVV10", "program": "VASP 6.6.1", "values": {"volume": 10.88, "a": 5.946, "b": 11.505, "c": 8.273}, "minus_measured": {"volume": 0.18, "a": 0.013, "b": 0.12, "c": 0.034}, "volume_above_measured_percent": 1.7, "magnetic_order": "antiferromagnetic, undecided"}, {"method": "vdW-DF-cx", "program": "VASP 6.6.1", "values": {"volume": 10.37, "a": 5.832, "b": 11.347, "c": 8.144}, "minus_measured": {"volume": -0.33, "a": -0.101, "b": -0.038, "c": -0.095}, "volume_above_measured_percent": -3.1, "magnetic_order": "antiferromagnetic, undecided"}, {"method": "vdW-DF2", "program": "VASP 6.6.1", "values": {"volume": 11.47, "a": 6.071, "b": 11.685, "c": 8.406}, "minus_measured": {"volume": 0.77, "a": 0.138, "b": 0.3, "c": 0.167}, "volume_above_measured_percent": 7.2, "magnetic_order": "antiferromagnetic, undecided"}, {"method": "vdW-DF3-opt2", "program": "VASP 6.6.1", "values": {"volume": 10.48, "a": 5.86, "b": 11.379, "c": 8.171}, "minus_measured": {"volume": -0.22, "a": -0.073, "b": -0.006, "c": -0.068}, "volume_above_measured_percent": -2.1, "magnetic_order": "antiferromagnetic, undecided"}], "meta-GGAs": [{"method": "LAK", "program": "VASP 6.6.1", "values": {"volume": 10.93, "a": 5.976, "b": 11.477, "c": 8.284}, "minus_measured": {"volume": 0.23, "a": 0.043, "b": 0.092, "c": 0.045}, "volume_above_measured_percent": 2.1, "magnetic_order": "ferrimagnetic, undecided"}, {"method": "MS2", "program": "VASP 6.6.1", "values": {"volume": 10.52, "a": 5.874, "b": 11.366, "c": 8.191}, "minus_measured": {"volume": -0.18, "a": -0.059, "b": -0.019, "c": -0.048}, "volume_above_measured_percent": -1.7, "magnetic_order": "antiferromagnetic, undecided"}, {"method": "r²SCAN", "program": "our DFT code", "values": {"volume": 10.53, "a": 5.876, "b": 11.369, "c": 8.194}, "minus_measured": {"volume": -0.17, "a": -0.057, "b": -0.016, "c": -0.045}, "volume_above_measured_percent": -1.6, "magnetic_order": "ferrimagnetic, undecided", "vCPU_hours": 1.4, "H100_GPU_hours": 0.0018, "longest_run": "Our DFT code, r²SCAN single point (26 atoms, 160 k-points, spin-polarised): 1.7 min on 4 vCPUs (Intel Xeon 6975P-C)"}, {"method": "r²SCAN", "program": "VASP 6.6.1", "values": {"volume": 10.54, "a": 5.88, "b": 11.369, "c": 8.203}, "minus_measured": {"volume": -0.16, "a": -0.053, "b": -0.016, "c": -0.036}, "volume_above_measured_percent": -1.5, "magnetic_order": "ferrimagnetic, undecided"}, {"method": "r²SCAN+D3", "program": "our DFT code", "values": {"volume": 10.43, "a": 5.858, "b": 11.338, "c": 8.168}, "minus_measured": {"volume": -0.27, "a": -0.075, "b": -0.047, "c": -0.071}, "volume_above_measured_percent": -2.5, "magnetic_order": "ferrimagnetic, undecided", "vCPU_hours": 2.2, "longest_run": "Our DFT code, r²SCAN+D3 relaxation (26 atoms, 160 k-points, spin-polarised, 5 steps): 2.6 min on 16 vCPUs (AMD EPYC)"}, {"method": "r²SCAN+rVV10", "program": "our DFT code", "values": {"volume": 10.41, "a": 5.852, "b": 11.333, "c": 8.162}, "minus_measured": {"volume": -0.29, "a": -0.081, "b": -0.052, "c": -0.077}, "volume_above_measured_percent": -2.7, "magnetic_order": "ferrimagnetic, undecided", "vCPU_hours": 2.1, "longest_run": "Our DFT code, r²SCAN+rVV10 relaxation (26 atoms, 160 k-points, spin-polarised, 5 steps): 73 s on 16 vCPUs (Intel Xeon)"}], "functionals with a Hubbard U": [{"method": "PBE+U", "program": "our DFT code", "values": {"volume": 11.24, "a": 6.037, "b": 11.561, "c": 8.372}, "minus_measured": {"volume": 0.54, "a": 0.104, "b": 0.176, "c": 0.133}, "volume_above_measured_percent": 5.0, "magnetic_order": "ferrimagnetic, undecided", "vCPU_hours": 1.3, "longest_run": "Our DFT code, PBE+U single point (52 atoms, 12 k-points, spin-polarised, light settings): 43 s on 4 vCPUs (AMD EPYC)"}, {"method": "r²SCAN+U", "program": "our DFT code", "values": {"volume": 10.69, "a": 5.92, "b": 11.402, "c": 8.238}, "minus_measured": {"volume": -0.01, "a": -0.013, "b": 0.017, "c": -0.001}, "volume_above_measured_percent": -0.1, "magnetic_order": "ferrimagnetic, undecided", "vCPU_hours": 1.4, "longest_run": "Our DFT code, r²SCAN+U single point (26 atoms, 160 k-points, spin-polarised): 3.4 min on 4 vCPUs (Intel Xeon Platinum 8175M)"}, {"method": "r²SCAN+U, at 300 K with vibrations", "program": "Our DFT code; the learned potential PET-OMat", "structure_from": "r²SCAN+U", "calculation": "quasi-harmonic phonons", "magnetic_order_of_its_ground_state": "ferrimagnetic, undecided", "notes": ["Learned potentials only chose its wavevectors and screened its stability."], "values": {"volume": 10.81}, "details": {"volume": "and 10.69 without them"}, "minus_measured": {"volume": 0.11}, "vCPU_hours": 25, "longest_run": "Our DFT code, r²SCAN+U single point (52 atoms, 32 k-points, spin-polarised): 4.7 min on 16 vCPUs (Intel Xeon)"}], "hybrid functionals": [{"method": "B3LYP", "program": "our DFT code", "values": {"volume": 10.99, "a": 5.993, "b": 11.491, "c": 8.301}, "minus_measured": {"volume": 0.29, "a": 0.06, "b": 0.106, "c": 0.062}, "volume_above_measured_percent": 2.7, "magnetic_order": "ferrimagnetic, undecided", "vCPU_hours": 12, "H100_GPU_hours": 0.00082, "longest_run": "Our DFT code, B3LYP relaxation (26 atoms, 32 k-points, spin-polarised, 6 steps): 13 min on 16 vCPUs (Intel Xeon)"}, {"method": "HSE06", "program": "our DFT code", "values": {"volume": 10.68, "a": 5.928, "b": 11.383, "c": 8.232}, "minus_measured": {"volume": -0.02, "a": -0.005, "b": -0.002, "c": -0.007}, "volume_above_measured_percent": -0.2, "magnetic_order": "ferrimagnetic, undecided", "vCPU_hours": 8.1, "H100_GPU_hours": 0.00082, "longest_run": "Our DFT code, HSE06 single point (26 atoms, 32 k-points, spin-polarised): 7.5 min on 16 vCPUs (AMD EPYC)"}, {"method": "HSE06+D3", "program": "our DFT code", "caution": "Some of these results are doubtful; see the notes after them.", "values": {"volume": 10.45, "a": 5.88, "b": 11.31, "c": 8.167}, "minus_measured": {"volume": -0.25, "a": -0.053, "b": -0.075, "c": -0.072}, "volume_above_measured_percent": -2.4, "magnetic_order": "ferrimagnetic, undecided", "vCPU_hours": 11, "longest_run": "Our DFT code, HSE06+D3 single point (26 atoms, 32 k-points, spin-polarised): 12 min on 16 vCPUs (Intel Xeon)", "notes_on_the_results": {"notes": ["D3's coefficients change steeply with this crystal's size, which may have given it a false cell, energy, modulus or magnetic order."]}}, {"method": "HSEsol", "program": "our DFT code", "values": {"volume": 10.32, "a": 5.849, "b": 11.27, "c": 8.145}, "minus_measured": {"volume": -0.38, "a": -0.084, "b": -0.115, "c": -0.094}, "volume_above_measured_percent": -3.5, "magnetic_order": "ferrimagnetic, undecided", "vCPU_hours": 22, "H100_GPU_hours": 0.00082, "longest_run": "Our DFT code, HSEsol relaxation (26 atoms, 32 k-points, spin-polarised, 7 steps): 17 min on 16 vCPUs (AMD EPYC)"}, {"method": "PBE0", "program": "our DFT code", "values": {"volume": 10.67, "a": 5.926, "b": 11.38, "c": 8.229}, "minus_measured": {"volume": -0.03, "a": -0.007, "b": -0.005, "c": -0.01}, "volume_above_measured_percent": -0.3, "magnetic_order": "ferrimagnetic, undecided", "vCPU_hours": 7.1, "H100_GPU_hours": 0.00082, "longest_run": "Our DFT code, PBE0 relaxation (26 atoms, 32 k-points, spin-polarised, 6 steps): 4.1 min on 16 vCPUs (AMD EPYC)"}, {"method": "r²SCAN0", "program": "our DFT code", "values": {"volume": 10.51, "a": 5.896, "b": 11.327, "c": 8.187}, "minus_measured": {"volume": -0.19, "a": -0.037, "b": -0.058, "c": -0.052}, "volume_above_measured_percent": -1.8, "magnetic_order": "ferrimagnetic, undecided", "vCPU_hours": 11, "H100_GPU_hours": 0.00082, "longest_run": "Our DFT code, r²SCAN0 relaxation (26 atoms, 32 k-points, spin-polarised, 6 steps): 9.8 min on 16 vCPUs (Intel Xeon)"}, {"method": "r²SCANh", "program": "our DFT code", "values": {"volume": 10.53, "a": 5.887, "b": 11.353, "c": 8.194}, "minus_measured": {"volume": -0.17, "a": -0.046, "b": -0.032, "c": -0.045}, "volume_above_measured_percent": -1.6, "magnetic_order": "ferrimagnetic, undecided", "vCPU_hours": 7.6, "H100_GPU_hours": 0.00082, "longest_run": "Our DFT code, r²SCANh single point (26 atoms, 32 k-points, spin-polarised): 5.5 min on 16 vCPUs (Intel Xeon)"}]}, "without_a_value": [{"methods": ["SCAN in VASP"], "why": "Our set-up doesn't run it."}, {"methods": ["revTPSS in VASP"], "why": "It gave no result. It was stopped before it finished."}, {"methods": ["OFR2 in VASP"], "why": "Our set-up doesn't run it."}, {"methods": ["AFQMC on the volume"], "why": "Our set-up doesn't run it: As it's set up here, AFQMC walks closed shells at one k-point, so it takes only an insulator without moments, and this crystal isn't one."}]}